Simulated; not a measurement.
{"formula": "Mg2Si", "space_group": "Fm-3m", "property": "heat capacity and entropy", "units": {"heat capacity": "J/(K·mol of atoms)"}, "notes": ["A measured heat capacity is at constant pressure, and so tends to lie above one at constant volume. It also includes any share of the spins and of the conduction electrons.", "The starting structure is a measured one from the Crystallography Open Database, with 3 atoms in the primitive cell.", "A method without structure_from relaxed the crystal itself. Its time sums all of its runs on this crystal, with any search of magnetic orders. A method with structure_from starts from that ground state, whose runs its time leaves out, and so does one with relaxed_again_from, which then relaxes the crystal by its own method. Runs on elements and free atoms, which many crystals share, are mostly left out too. Machines differ, so like runs' times can differ severalfold. K-points are counted before symmetry."], "measured": [{"quantity": "heat capacity", "value": 22.67, "conditions": "at 300 K", "source": "quoted by Nath et al., arXiv:1603.06924, 2016"}], "calculated": {"learned potentials": [{"method": "PET-MAD, harmonic, at constant volume, on a structure that the potential relaxed and DFT didn't, at 298 K", "program": "the learned potential PET-MAD", "relaxed_again_from": "r²SCAN", "calculation": "harmonic phonons in a learned potential", "values": {"heat capacity": 22.2}, "minus_measured": {"heat capacity": -0.5}, "vCPU_hours": 0.026, "longest_run": "phonopy, phonon spectrum and thermal properties from given force constants (3 atoms): 2 s on 4 vCPUs (AMD EPYC)"}, {"method": "PET-MAD, quasi-harmonic to first order, at constant pressure, on a structure that the potential relaxed and DFT didn't, at 300 K", "program": "the learned potential PET-MAD", "relaxed_again_from": "r²SCAN", "calculation": "quasi-harmonic phonons in a learned potential", "values": {"heat capacity": 22.8}, "minus_measured": {"heat capacity": 0.1}, "vCPU_hours": 0.052, "longest_run": "The learned potential PET-MAD, relaxation, and quasi-harmonic phonons in supercells (3-atom unit cell): 35 s on 4 vCPUs (AMD EPYC)"}, {"method": "PET-OMAD, harmonic, at constant volume, on a structure that the potential relaxed and DFT didn't, at 298 K", "program": "the learned potential PET-OMAD", "relaxed_again_from": "r²SCAN", "calculation": "harmonic phonons in a learned potential", "values": {"heat capacity": 22.5}, "minus_measured": {"heat capacity": -0.2}, "vCPU_hours": 0.027, "longest_run": "phonopy, phonon spectrum and thermal properties from given force constants (3 atoms): 2 s on 4 vCPUs (AMD EPYC)"}, {"method": "PET-OMAD, quasi-harmonic to first order, at constant pressure, on a structure that the potential relaxed and DFT didn't, at 300 K", "program": "the learned potential PET-OMAD", "relaxed_again_from": "r²SCAN", "calculation": "quasi-harmonic phonons in a learned potential", "values": {"heat capacity": 23.0}, "minus_measured": {"heat capacity": 0.3}, "vCPU_hours": 0.044, "longest_run": "The learned potential PET-OMAD, relaxation, and quasi-harmonic phonons in supercells (3-atom unit cell): 30 s on 4 vCPUs (AMD EPYC)"}, {"method": "PET-OMat, harmonic, at constant volume, on a structure that the potential relaxed and DFT didn't, at 298 K", "program": "the learned potential PET-OMat", "relaxed_again_from": "r²SCAN", "calculation": "harmonic phonons in a learned potential", "values": {"heat capacity": 22.5}, "minus_measured": {"heat capacity": -0.2}, "vCPU_hours": 0.03, "longest_run": "phonopy, phonon spectrum and thermal properties from given force constants (3 atoms): 2 s on 4 vCPUs (AMD EPYC)"}, {"method": "PET-OMat, quasi-harmonic to first order, at constant pressure, on a structure that the potential relaxed and DFT didn't, at 300 K", "program": "the learned potential PET-OMat", "relaxed_again_from": "r²SCAN", "calculation": "quasi-harmonic phonons in a learned potential", "values": {"heat capacity": 23.2}, "minus_measured": {"heat capacity": 0.5}, "vCPU_hours": 0.044, "longest_run": "The learned potential PET-OMat, relaxation, and quasi-harmonic phonons in supercells (3-atom unit cell): 30 s on 4 vCPUs (AMD EPYC)"}], "GGAs": [{"method": "PBEsol, harmonic, at constant volume, at 298 K, on the crystal relaxed again in that", "program": "dft", "relaxed_again_from": "r²SCAN", "calculation": "harmonic phonons", "caution": "Some of these results are doubtful; see the notes after them.", "values": {"heat capacity": 22.5}, "minus_measured": {"heat capacity": -0.2}, "vCPU_hours": 2.0, "longest_run": "PBEsol single point (12 atoms, 1,024 k-points): 69 s on 16 vCPUs (Intel Xeon)", "notes_on_the_results": {"notes": ["The band gap in PBEsol is too small for Born charges, so the LO–TO splitting is left out near Γ, and the top of each band of modes may be too low."]}}, {"method": "PBEsol, quasi-harmonic to first order, at constant pressure, with the electrons' part, if any, at 300 K, on the crystal relaxed again in that", "program": "The DFT code; the learned potential PET-OMAD; the learned potential PET-MAD; the learned potential PET-OMat", "relaxed_again_from": "r²SCAN", "calculation": "quasi-harmonic phonons", "notes": ["Learned potentials only chose its wavevectors and screened its stability."], "values": {"heat capacity": 23.0}, "minus_measured": {"heat capacity": 0.3}, "vCPU_hours": 0.29, "longest_run": "PBEsol single point (12 atoms, 128 k-points): 15 s on 4 vCPUs (Intel Xeon)"}], "meta-GGAs": [{"method": "r²SCAN, harmonic, at constant volume, at 298 K", "program": "dft", "structure_from": "r²SCAN", "calculation": "harmonic phonons", "values": {"heat capacity": 22.4}, "minus_measured": {"heat capacity": -0.3}, "vCPU_hours": 4.1, "longest_run": "r²SCAN single point (24 atoms, 128 k-points): 1.9 min on 16 vCPUs (Intel Xeon)"}, {"method": "r²SCAN, quasi-harmonic to first order, at constant pressure, with the electrons' part, if any, at 300 K", "program": "The DFT code; the learned potential PET-OMAD; the learned potential PET-MAD; the learned potential PET-OMat", "structure_from": "r²SCAN", "calculation": "quasi-harmonic phonons", "notes": ["Learned potentials only chose its wavevectors and screened its stability."], "values": {"heat capacity": 22.8}, "minus_measured": {"heat capacity": 0.1}, "vCPU_hours": 0.72, "longest_run": "r²SCAN single point (12 atoms, 216 k-points): 15 s on 16 vCPUs (Intel Xeon)"}]}}